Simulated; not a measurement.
{"formula": "Cr", "space_group": "Im-3m", "property": "magnetic order and moments", "units": {"spin moment of Cr": "μB"}, "notes": ["A real order can be non-collinear, or repeat over a longer distance than any of the few arrangements that are calculated.", "An ordered moment that is measured by neutrons includes the orbital part, and in an antiferromagnet is lowered by zero-point fluctuations of the spins, while a calculated one is the spin within a sphere.", "An atom's calculated moment is the spin within a sphere whose radius is about 0.4 of its shortest bond. That isn't what is measured: in an ionic crystal it leaves out part of the ion's spin, a tenth in one test. So no difference from a measured moment is worked out.", "A calculated order is given here only by its sort, so an antiferromagnetic one may have another pattern than the measured one.", "The measured volume is a single paper's, mostly at room temperature, and other papers' can differ from it by 1 or 2%.", "A ground state's magnetic order is among collinear orders.", "A ground state's spin moment of Cr is of the spin within an atomic sphere.", "A hybrid's magnetic order is among a few collinear orders from r²SCAN's search.", "The starting structure is a measured one from the Crystallography Open Database, with 1 atom in the primitive cell.", "Each ground state has the lowest of a few collinear magnetic orders, which needn't be the real crystal's.", "A method without structure_from relaxed the crystal itself. Its time sums all of its runs on this crystal, with any search of magnetic orders. A method with structure_from starts from that ground state, whose runs its time leaves out, and so does one with relaxed_again_from, which then relaxes the crystal by its own method. Runs on elements and free atoms, which many crystals share, are mostly left out too. Machines differ, so like runs' times can differ severalfold. K-points are counted before symmetry."], "measured": [{"quantity": "magnetic order", "value": "antiferromagnetic", "conditions": "an incommensurate spin-density wave", "source": "quoted by Böni et al., arXiv:1103.0161, 2011"}, {"quantity": "ordered moment of Cr", "value": 0.62, "source": "quoted by Pathak et al., arXiv:2611.08894, 2026"}], "calculated": {"the local density approximation": [{"method": "LDA", "program": "our DFT code", "values": {"magnetic order": "none", "spin moment of Cr": 0.0}, "volume_above_measured_percent": -9.6, "vCPU_hours": 0.068, "longest_run": "Our DFT code, LDA relaxation (2 atoms, 3,456 k-points, spin-polarised, 6 steps): 8 s on 4 vCPUs (AMD EPYC)"}], "GGAs": [{"method": "AM05", "program": "VASP 6.6.1", "values": {"magnetic order": "none", "spin moment of Cr": 0.0}, "volume_above_measured_percent": -7.4}, {"method": "BLYP", "program": "our DFT code", "values": {"magnetic order": "antiferromagnetic", "spin moment of Cr": 1.17}, "volume_above_measured_percent": 2.0, "vCPU_hours": 0.11, "longest_run": "Our DFT code, BLYP relaxation (2 atoms, 3,456 k-points, spin-polarised, 5 steps): 16 s on 4 vCPUs (Intel Xeon)"}, {"method": "PBE", "program": "our DFT code", "values": {"magnetic order": "antiferromagnetic", "spin moment of Cr": 1.02}, "volume_above_measured_percent": -1.9, "vCPU_hours": 0.099, "longest_run": "Our DFT code, PBE single point (4 atoms, 2,000 k-points, spin-polarised, light settings): 9 s on 4 vCPUs (AMD EPYC)"}, {"method": "PBEsol", "program": "our DFT code", "values": {"magnetic order": "none", "spin moment of Cr": 0.0}, "volume_above_measured_percent": -7.1, "vCPU_hours": 0.099, "longest_run": "Our DFT code, PBEsol single point (4 atoms, 2,000 k-points, spin-polarised, light settings): 12 s on 4 vCPUs (Intel Xeon)"}, {"method": "revPBE", "program": "our DFT code", "values": {"magnetic order": "antiferromagnetic", "spin moment of Cr": 1.31}, "volume_above_measured_percent": 1.0, "vCPU_hours": 0.09, "longest_run": "Our DFT code, revPBE single point (4 atoms, 2,000 k-points, spin-polarised, light settings): 14 s on 4 vCPUs (Intel Xeon)"}, {"method": "RPBE", "program": "our DFT code", "values": {"magnetic order": "antiferromagnetic", "spin moment of Cr": 1.43}, "volume_above_measured_percent": 2.3, "vCPU_hours": 0.091, "longest_run": "Our DFT code, RPBE relaxation (2 atoms, 8,788 k-points, spin-polarised, 5 steps): 12 s on 4 vCPUs (Intel Xeon)"}], "GGAs with dispersion forces": [{"method": "BEEF-vdW", "program": "VASP 6.6.1", "values": {"magnetic order": "antiferromagnetic", "spin moment of Cr": 1.41}, "volume_above_measured_percent": 0.5}, {"method": "optB86b-vdW", "program": "VASP 6.6.1", "values": {"magnetic order": "antiferromagnetic", "spin moment of Cr": 0.8}, "volume_above_measured_percent": -4.6}, {"method": "optB88-vdW", "program": "VASP 6.6.1", "values": {"magnetic order": "antiferromagnetic", "spin moment of Cr": 0.95}, "volume_above_measured_percent": -2.9}, {"method": "PBE+D3", "program": "our DFT code", "values": {"magnetic order": "antiferromagnetic", "spin moment of Cr": 0.79}, "volume_above_measured_percent": -5.3, "vCPU_hours": 0.1, "longest_run": "Our DFT code, PBE+D3 single point (2 atoms, 2,916 k-points, spin-polarised, light settings): 10 s on 4 vCPUs (AMD EPYC)"}, {"method": "rev-vdW-DF2", "program": "VASP 6.6.1", "qualified_as": {"magnetic order": "undecided"}, "values": {"magnetic order": "antiferromagnetic", "spin moment of Cr": 0.76}, "volume_above_measured_percent": -4.5}, {"method": "revPBE+D3", "program": "our DFT code", "values": {"magnetic order": "antiferromagnetic", "spin moment of Cr": 0.82}, "volume_above_measured_percent": -6.2, "vCPU_hours": 0.11, "longest_run": "Our DFT code, revPBE+D3 relaxation (2 atoms, 10,976 k-points, spin-polarised, 4 steps): 14 s on 4 vCPUs (AMD EPYC)"}, {"method": "rVV10", "program": "VASP 6.6.1", "qualified_as": {"magnetic order": "undecided"}, "values": {"magnetic order": "antiferromagnetic", "spin moment of Cr": 0.75}, "volume_above_measured_percent": -1.4}, {"method": "vdW-DF-cx", "program": "VASP 6.6.1", "qualified_as": {"magnetic order": "undecided"}, "values": {"magnetic order": "antiferromagnetic", "spin moment of Cr": 0.7}, "volume_above_measured_percent": -5.9}, {"method": "vdW-DF2", "program": "VASP 6.6.1", "values": {"magnetic order": "antiferromagnetic", "spin moment of Cr": 1.12}, "volume_above_measured_percent": 3.6}, {"method": "vdW-DF3-opt2", "program": "VASP 6.6.1", "qualified_as": {"magnetic order": "undecided"}, "values": {"magnetic order": "antiferromagnetic", "spin moment of Cr": 0.71}, "volume_above_measured_percent": -4.9}], "meta-GGAs": [{"method": "LAK", "program": "VASP 6.6.1", "values": {"magnetic order": "antiferromagnetic", "spin moment of Cr": 2.75}, "volume_above_measured_percent": 14.9}, {"method": "MS2", "program": "VASP 6.6.1", "notes": ["In our tests on magnetic metals, MS2's runs in VASP on one structure settled in states up to 0.17 eV per atom apart."], "values": {"magnetic order": "antiferromagnetic", "spin moment of Cr": 1.81}, "volume_above_measured_percent": 1.2}, {"method": "OFR2", "program": "VASP 6.6.1", "values": {"magnetic order": "antiferromagnetic", "spin moment of Cr": 1.44}, "volume_above_measured_percent": -2.2}, {"method": "revTPSS", "program": "VASP 6.6.1", "values": {"magnetic order": "antiferromagnetic", "spin moment of Cr": 1.15}, "volume_above_measured_percent": -3.9}, {"method": "r²SCAN", "program": "our DFT code", "notes": ["In our tests r²SCAN made most magnetic metals' net moments too large, a few by over half. A weak moment can be several times too large, and even a large one may not be real."], "values": {"magnetic order": "antiferromagnetic", "spin moment of Cr": 2.51}, "volume_above_measured_percent": 8.3, "vCPU_hours": 0.34, "longest_run": "Our DFT code, r²SCAN single point (2 atoms, 2,916 k-points, spin-polarised, light settings): 43 s on 4 vCPUs (AMD EPYC)"}, {"method": "r²SCAN", "program": "VASP 6.6.1", "notes": ["In our tests r²SCAN made most magnetic metals' net moments too large, a few by over half. A weak moment can be several times too large, and even a large one may not be real."], "values": {"magnetic order": "antiferromagnetic", "spin moment of Cr": 2.52}, "volume_above_measured_percent": 8.4}, {"method": "r²SCAN+D3", "program": "our DFT code", "notes": ["In our tests, without D3, r²SCAN made most magnetic metals' net moments too large, a few by over half. A weak moment can be several times too large, and even a large one may not be real."], "values": {"magnetic order": "antiferromagnetic", "spin moment of Cr": 2.41}, "volume_above_measured_percent": 5.7, "vCPU_hours": 0.22, "longest_run": "Our DFT code, r²SCAN+D3 single point (4 atoms, 2,000 k-points, spin-polarised, light settings): 33 s on 4 vCPUs (Intel Xeon)"}, {"method": "r²SCAN+D4", "program": "our DFT code", "notes": ["In our tests, without D4, r²SCAN made most magnetic metals' net moments too large, a few by over half. A weak moment can be several times too large, and even a large one may not be real."], "values": {"magnetic order": "antiferromagnetic", "spin moment of Cr": 2.46}, "volume_above_measured_percent": 6.8, "vCPU_hours": 0.2, "longest_run": "Our DFT code, r²SCAN+D4 single point (4 atoms, 2,000 k-points, spin-polarised, light settings): 29 s on 4 vCPUs (Intel Xeon)"}, {"method": "r²SCAN+rVV10", "program": "our DFT code", "notes": ["In our tests, without rVV10, r²SCAN made most magnetic metals' net moments too large, a few by over half. A weak moment can be several times too large, and even a large one may not be real."], "values": {"magnetic order": "antiferromagnetic", "spin moment of Cr": 2.44}, "volume_above_measured_percent": 6.5, "vCPU_hours": 0.23, "longest_run": "Our DFT code, r²SCAN+rVV10 single point with band energies (2 atoms, 8,788 k-points, bands at 891 k-points, spin-polarised): 22 s on 4 vCPUs (Intel Xeon)"}, {"method": "SCAN", "program": "VASP 6.6.1", "values": {"magnetic order": "antiferromagnetic", "spin moment of Cr": 2.3}, "volume_above_measured_percent": 4.4}], "hybrid functionals": [{"method": "B3LYP", "program": "our DFT code", "qualified_as": {"magnetic order": "its energy against the other sort of order wasn't established"}, "values": {"magnetic order": "antiferromagnetic", "spin moment of Cr": 3.09}, "volume_above_measured_percent": 19.1, "vCPU_hours": 3.3, "longest_run": "Our DFT code, B3LYP relaxation (2 atoms, 2,048 k-points, spin-polarised, 5 steps): 6.8 min on 16 vCPUs (Intel Xeon)"}, {"method": "HSE06", "program": "our DFT code", "qualified_as": {"magnetic order": "its energy against the other sort of order wasn't established"}, "values": {"magnetic order": "antiferromagnetic", "spin moment of Cr": 3.24}, "volume_above_measured_percent": 19.3, "vCPU_hours": 4.2, "longest_run": "Our DFT code, HSE06 relaxation (2 atoms, 2,048 k-points, spin-polarised, 5 steps): 12 min on 16 vCPUs (Intel Xeon)"}, {"method": "HSE06+D3", "program": "our DFT code", "qualified_as": {"magnetic order": "its energy against the other sort of order wasn't established"}, "values": {"magnetic order": "antiferromagnetic", "spin moment of Cr": 3.07}, "volume_above_measured_percent": 12.0, "vCPU_hours": 1.8, "longest_run": "Our DFT code, HSE06+D3 relaxation (2 atoms, 2,048 k-points, spin-polarised, 5 steps): 4.1 min on 16 vCPUs (AMD EPYC)"}, {"method": "HSEsol", "program": "our DFT code", "qualified_as": {"magnetic order": "its energy against the other sort of order wasn't established"}, "values": {"magnetic order": "antiferromagnetic", "spin moment of Cr": 3.06}, "volume_above_measured_percent": 13.0, "vCPU_hours": 2.2, "longest_run": "Our DFT code, HSEsol relaxation (2 atoms, 2,048 k-points, spin-polarised, 5 steps): 4.1 min on 16 vCPUs (AMD EPYC)"}, {"method": "PBE0", "program": "our DFT code", "qualified_as": {"magnetic order": "its energy against the other sort of order wasn't established"}, "values": {"magnetic order": "antiferromagnetic", "spin moment of Cr": 3.18}, "volume_above_measured_percent": 18.1, "vCPU_hours": 5.0, "longest_run": "Our DFT code, PBE0 relaxation (2 atoms, 2,048 k-points, spin-polarised, 5 steps): 8.9 min on 16 vCPUs (Intel Xeon)"}, {"method": "r²SCAN0", "program": "our DFT code", "qualified_as": {"magnetic order": "its energy against the other sort of order wasn't established"}, "values": {"magnetic order": "antiferromagnetic", "spin moment of Cr": 3.38}, "volume_above_measured_percent": 21.6, "vCPU_hours": 3.3, "longest_run": "Our DFT code, r²SCAN0 relaxation (2 atoms, 2,048 k-points, spin-polarised, 5 steps): 4.7 min on 16 vCPUs (AMD EPYC)"}, {"method": "r²SCANh", "program": "our DFT code", "qualified_as": {"magnetic order": "its energy against the other sort of order wasn't established"}, "values": {"magnetic order": "antiferromagnetic", "spin moment of Cr": 3.02}, "volume_above_measured_percent": 15.1, "vCPU_hours": 1.9, "longest_run": "Our DFT code, r²SCANh relaxation (2 atoms, 2,048 k-points, spin-polarised, 5 steps): 3.9 min on 16 vCPUs (AMD EPYC)"}]}, "without_a_value": [{"methods": ["PBE+U in our DFT code"], "why": "Our set-up doesn't run it: PBE+U's Hubbard U and elements' energies were fitted to oxides, and don't hold in an alloy."}]}